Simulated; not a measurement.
{"formula": "Ga2S3", "space_group": "Cc", "property": "formation and cohesive energy", "units": {"formation energy": "eV per atom", "cohesive energy": "eV per atom"}, "notes": ["A measured enthalpy of formation is usually for about 298 K, and from the elements in their standard states. It includes zero-point motion and the heat that the compound and its elements take up from 0 K, which a calculated formation energy leaves out.", "The measured volume is a single paper's, mostly at room temperature, and other papers' can differ from it by 1 or 2%.", "The starting structure is a measured one from the Crystallography Open Database, with 10 atoms in the primitive cell.", "A method without structure_from relaxed the crystal itself. Its time sums all of its runs on this crystal, with any search of magnetic orders. A method with structure_from starts from that ground state, whose runs its time leaves out, and so does one with relaxed_again_from, which then relaxes the crystal by its own method. Runs on elements and free atoms, which many crystals share, are mostly left out too. Machines differ, so like runs' times can differ severalfold. K-points are counted before symmetry."], "measured": [{"quantity": "enthalpy of formation", "value": -1.07, "conditions": "at 298 K, taken here to be of the form with space group Cc", "source": "quoted by Stevanović et al., Physical Review B, 2012"}, {"quantity": "cohesive energy", "value": 3.92, "conditions": "as an enthalpy, which we made from the first enthalpy of formation above and the elements' measured enthalpies of atomisation at 298 K", "source": "for the elements, McBride et al., NASA Glenn Coefficients for Calculating Thermodynamic Properties of Individual Species, 2002; Cox et al., CODATA Key Values for Thermodynamics, 1989", "remark": "Vibrations, and the free atoms' spin–orbit coupling, usually put such a value below the cohesive energy that is calculated without them, most of all with light or with heavy elements."}], "calculated": {"the local density approximation": [{"method": "LDA", "program": "our DFT code", "notes": ["Its PAW files were made for PBE, and in tests two programs' LDA formation energies typically differed by 0.01 eV per atom, and by 0.02 in oxides."], "values": {"formation energy": -0.696}, "minus_measured": {"formation energy": 0.374}, "volume_above_measured_percent": -4.2, "vCPU_hours": 0.15, "longest_run": "Our DFT code, LDA single point with band energies (10 atoms, 48 k-points, bands at 108 k-points): 45 s on 4 vCPUs (Intel Xeon)"}], "GGAs": [{"method": "BLYP", "program": "our DFT code", "values": {"formation energy": -0.679}, "minus_measured": {"formation energy": 0.391}, "volume_above_measured_percent": 15.2, "vCPU_hours": 0.15, "longest_run": "Our DFT code, BLYP single point (10 atoms, 180 k-points): 38 s on 4 vCPUs (Intel Xeon)"}, {"method": "PBE", "program": "our DFT code", "values": {"formation energy": -0.671}, "minus_measured": {"formation energy": 0.399}, "volume_above_measured_percent": 7.1, "vCPU_hours": 0.16, "longest_run": "Our DFT code, PBE single point with band energies (10 atoms, 48 k-points, bands at 88 k-points): 43 s on 4 vCPUs (Intel Xeon)"}, {"method": "PBEsol", "program": "our DFT code", "values": {"formation energy": -0.682}, "minus_measured": {"formation energy": 0.388}, "volume_above_measured_percent": 0.0, "vCPU_hours": 0.16, "longest_run": "Our DFT code, PBEsol single point with band energies (10 atoms, 48 k-points, bands at 108 k-points): 48 s on 4 vCPUs (Intel Xeon)"}, {"method": "revPBE", "program": "our DFT code", "values": {"formation energy": -0.631}, "minus_measured": {"formation energy": 0.439}, "volume_above_measured_percent": 12.1, "vCPU_hours": 0.14, "longest_run": "Our DFT code, revPBE single point (10 atoms, 180 k-points): 39 s on 4 vCPUs (Intel Xeon)"}, {"method": "RPBE", "program": "our DFT code", "values": {"formation energy": -0.632}, "minus_measured": {"formation energy": 0.438}, "volume_above_measured_percent": 13.7, "vCPU_hours": 0.16, "longest_run": "Our DFT code, RPBE single point (10 atoms, 180 k-points): 38 s on 4 vCPUs (Intel Xeon)"}], "GGAs with dispersion forces": [{"method": "BEEF-vdW", "program": "VASP 6.6.1", "values": {"formation energy": -0.688}, "minus_measured": {"formation energy": 0.382}, "volume_above_measured_percent": 8.5}, {"method": "optB86b-vdW", "program": "VASP 6.6.1", "values": {"formation energy": -0.705}, "minus_measured": {"formation energy": 0.365}, "volume_above_measured_percent": 1.5}, {"method": "optB88-vdW", "program": "VASP 6.6.1", "values": {"formation energy": -0.723}, "minus_measured": {"formation energy": 0.347}, "volume_above_measured_percent": 3.4}, {"method": "PBE+D3", "program": "our DFT code", "values": {"formation energy": -0.705}, "minus_measured": {"formation energy": 0.365}, "volume_above_measured_percent": 0.2, "vCPU_hours": 0.11, "longest_run": "Our DFT code, PBE+D3 single point (10 atoms, 200 k-points): 36 s on 4 vCPUs (Intel Xeon)"}, {"method": "rev-vdW-DF2", "program": "VASP 6.6.1", "values": {"formation energy": -0.702}, "minus_measured": {"formation energy": 0.368}, "volume_above_measured_percent": 2.0}, {"method": "revPBE+D3", "program": "our DFT code", "values": {"formation energy": -0.722}, "minus_measured": {"formation energy": 0.348}, "volume_above_measured_percent": -2.3, "vCPU_hours": 0.13, "longest_run": "Our DFT code, revPBE+D3 single point (10 atoms, 200 k-points): 35 s on 4 vCPUs (Intel Xeon)"}, {"method": "rVV10", "program": "VASP 6.6.1", "values": {"formation energy": -0.696}, "minus_measured": {"formation energy": 0.374}, "volume_above_measured_percent": 4.4}, {"method": "vdW-DF-cx", "program": "VASP 6.6.1", "values": {"formation energy": -0.696}, "minus_measured": {"formation energy": 0.374}, "volume_above_measured_percent": -0.2}, {"method": "vdW-DF2", "program": "VASP 6.6.1", "values": {"formation energy": -0.707}, "minus_measured": {"formation energy": 0.363}, "volume_above_measured_percent": 12.6}, {"method": "vdW-DF3-opt2", "program": "VASP 6.6.1", "values": {"formation energy": -0.702}, "minus_measured": {"formation energy": 0.368}, "volume_above_measured_percent": 1.0}], "meta-GGAs": [{"method": "LAK", "program": "VASP 6.6.1", "values": {"formation energy": -0.88}, "minus_measured": {"formation energy": 0.19}, "volume_above_measured_percent": 6.4}, {"method": "MS2", "program": "VASP 6.6.1", "values": {"formation energy": -0.718}, "minus_measured": {"formation energy": 0.352}, "volume_above_measured_percent": 3.4}, {"method": "OFR2", "program": "VASP 6.6.1", "notes": ["In our tests this functional took one or more elements, which it isn't run on, to energies that seem too low by over 0.1 eV per atom. A compound could do the same."], "values": {"formation energy": -0.728}, "minus_measured": {"formation energy": 0.342}, "volume_above_measured_percent": 0.4}, {"method": "revTPSS", "program": "VASP 6.6.1", "notes": ["In our tests this functional took one or more elements, which it isn't run on, to energies that seem too low by over 0.1 eV per atom. A compound could do the same."], "values": {"formation energy": -0.672}, "minus_measured": {"formation energy": 0.398}, "volume_above_measured_percent": 3.4}, {"method": "r²SCAN", "program": "our DFT code", "values": {"formation energy": -0.813, "cohesive energy": 3.72}, "minus_measured": {"formation energy": 0.257, "cohesive energy": -0.2}, "volume_above_measured_percent": 3.0, "vCPU_hours": 0.091, "longest_run": "Our DFT code, r²SCAN single point (10 atoms, 180 k-points): 15 s on 4 vCPUs (AMD EPYC)"}, {"method": "r²SCAN+D3", "program": "our DFT code", "values": {"formation energy": -0.821}, "minus_measured": {"formation energy": 0.249}, "volume_above_measured_percent": 0.4, "vCPU_hours": 0.16, "longest_run": "Our DFT code, r²SCAN+D3 single point (10 atoms, 200 k-points): 42 s on 4 vCPUs (Intel Xeon)"}, {"method": "r²SCAN+D4", "program": "our DFT code", "values": {"formation energy": -0.821}, "minus_measured": {"formation energy": 0.249}, "volume_above_measured_percent": 0.6, "vCPU_hours": 0.17, "longest_run": "Our DFT code, r²SCAN+D4 single point (10 atoms, 200 k-points): 42 s on 4 vCPUs (Intel Xeon)"}, {"method": "r²SCAN+rVV10", "program": "our DFT code", "values": {"formation energy": -0.816, "cohesive energy": 3.87}, "minus_measured": {"formation energy": 0.254, "cohesive energy": -0.05}, "volume_above_measured_percent": 0.5, "vCPU_hours": 0.18, "longest_run": "Our DFT code, r²SCAN+rVV10 single point (10 atoms, 48 k-points, spin-polarised): 31 s on 4 vCPUs (Intel Xeon)"}, {"method": "r²SCAN-L", "program": "VASP 6.6.1", "notes": ["In our tests this functional took one or more elements, which it isn't run on, to energies that seem too low by over 0.1 eV per atom. A compound could do the same."], "values": {"formation energy": -0.777}, "minus_measured": {"formation energy": 0.293}, "volume_above_measured_percent": 3.0}, {"method": "SCAN", "program": "VASP 6.6.1", "values": {"formation energy": -0.771}, "minus_measured": {"formation energy": 0.299}, "volume_above_measured_percent": 2.3}], "hybrid functionals": [{"method": "B3LYP", "program": "our DFT code", "values": {"formation energy": -0.803}, "minus_measured": {"formation energy": 0.267}, "volume_above_measured_percent": 10.6, "vCPU_hours": 0.37, "longest_run": "Our DFT code, r²SCAN single point (10 atoms, 180 k-points): 40 s on 4 vCPUs (Intel Xeon)"}, {"method": "HSE06", "program": "our DFT code", "values": {"formation energy": -0.788}, "minus_measured": {"formation energy": 0.282}, "volume_above_measured_percent": 4.6, "vCPU_hours": 0.4, "longest_run": "Our DFT code, r²SCAN single point (10 atoms, 180 k-points): 42 s on 4 vCPUs (Intel Xeon)"}, {"method": "HSE06+D3", "program": "our DFT code", "values": {"formation energy": -0.815}, "minus_measured": {"formation energy": 0.255}, "volume_above_measured_percent": -2.3, "vCPU_hours": 0.4, "longest_run": "Our DFT code, r²SCAN+rVV10 single point (10 atoms, 48 k-points, spin-polarised): 31 s on 4 vCPUs (Intel Xeon)"}, {"method": "HSEsol", "program": "our DFT code", "values": {"formation energy": -0.798}, "minus_measured": {"formation energy": 0.272}, "volume_above_measured_percent": -0.1, "vCPU_hours": 1.3, "longest_run": "Our DFT code, HSEsol relaxation (10 atoms, 3×3×3 k-mesh, 5 steps): 3.6 min on 16 vCPUs (AMD EPYC)"}, {"method": "PBE0", "program": "our DFT code", "values": {"formation energy": -0.8}, "minus_measured": {"formation energy": 0.27}, "volume_above_measured_percent": 4.3, "vCPU_hours": 0.42, "longest_run": "Our DFT code, PBE0 relaxation (10 atoms, 3×3×3 k-mesh, 5 steps): 38 s on 16 vCPUs (AMD EPYC)"}, {"method": "r²SCAN0", "program": "our DFT code", "values": {"formation energy": -0.885}, "minus_measured": {"formation energy": 0.185}, "volume_above_measured_percent": 2.1, "vCPU_hours": 0.55, "longest_run": "Our DFT code, r²SCAN0 single point with band energies (10 atoms, 48 k-points, bands at 4 k-points): 68 s on 16 vCPUs (AMD EPYC)"}, {"method": "r²SCANh", "program": "our DFT code", "values": {"formation energy": -0.843}, "minus_measured": {"formation energy": 0.227}, "volume_above_measured_percent": 2.7, "vCPU_hours": 0.32, "longest_run": "Our DFT code, r²SCAN single point (10 atoms, 180 k-points): 44 s on 4 vCPUs (Intel Xeon)"}]}, "without_a_value": [{"methods": ["AM05 in VASP"], "why": "It ran, and gave no value of this that we count. Its report says: Elemental S couldn't be calculated in AM05, so there is no formation energy."}]}